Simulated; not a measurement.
{"formula": "NaCl", "space_group": "Fm-3m", "property": "thermal conductivity of the lattice", "units": {"thermal conductivity of the lattice": "W/(m K)"}, "notes": ["Defects scatter too, so a real sample's value tends to lie below a perfect crystal's.", "The starting structure is a measured one from the Crystallography Open Database, with 2 atoms in the primitive cell.", "A method without structure_from relaxed the crystal itself. Its time sums all of its runs on this crystal, with any search of magnetic orders. A method with structure_from starts from that ground state, whose runs its time leaves out, and so does one with relaxed_again_from, which then relaxes the crystal by its own method. Runs on elements and free atoms, which many crystals share, are mostly left out too. Machines differ, so like runs' times can differ severalfold. K-points are counted before symmetry."], "measured": [{"quantity": "thermal conductivity of the lattice", "value": 7.1, "conditions": "at 300 K", "source": "quoted by Toher et al., arXiv:1407.7789, 2014"}], "calculated": {"other methods": [{"method": "Slack's formula on r²SCAN's elastic constants, at 300 K", "program": "dft", "structure_from": "r²SCAN", "calculation": "Christoffel's equation for sound", "notes": ["This is Slack's formula, with a Grüneisen parameter that is only guessed from Poisson's ratio. No scattering of phonons was calculated, and it is often over twofold off."], "values": {"thermal conductivity of the lattice": 8.92}, "minus_measured": {"thermal conductivity of the lattice": 1.82}, "vCPU_hours": 0.0089, "longest_run": "r²SCAN relaxation in a fixed cell for the elastic constants (2 atoms, 432 k-points, 1 step): 6 s on 4 vCPUs (Intel Xeon)"}]}}